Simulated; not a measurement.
{"formula": "Ba5(BO3)3F", "space_group": "Pnma", "property": "cell", "units": {"volume": "Å³ per atom", "a": "Å", "b": "Å", "c": "Å"}, "notes": ["The measured volume is a single paper's, mostly at room temperature, and other papers' can differ from it by 1 or 2%.", "A calculated cell leaves out zero-point and thermal expansion, unless its method names them.", "The starting structure is a measured one from the Crystallography Open Database, with 72 atoms in the primitive cell.", "A method without structure_from relaxed the crystal itself. Its time sums all of its runs on this crystal, with any search of magnetic orders. A method with structure_from starts from that ground state, whose runs its time leaves out, and so does one with relaxed_again_from, which then relaxes the crystal by its own method. Runs on elements and free atoms, which many crystals share, are mostly left out too. Machines differ, so like runs' times can differ severalfold. K-points are counted before symmetry."], "measured": [{"quantity": "volume", "value": 16.12, "conditions": "at an unlisted temperature", "source": "Rashchenko et al., Journal of Applied Crystallography, 2013; COD 2300387"}, {"quantity": "a", "value": 7.608, "conditions": "at an unlisted temperature", "source": "Rashchenko et al., Journal of Applied Crystallography, 2013; COD 2300387"}, {"quantity": "b", "value": 14.83, "conditions": "at an unlisted temperature", "source": "Rashchenko et al., Journal of Applied Crystallography, 2013; COD 2300387"}, {"quantity": "c", "value": 10.287, "conditions": "at an unlisted temperature", "source": "Rashchenko et al., Journal of Applied Crystallography, 2013; COD 2300387"}], "calculated": {"the local density approximation": [{"method": "LDA", "program": "our DFT code", "values": {"volume": 15.2, "a": 7.477, "b": 14.458, "c": 10.126}, "minus_measured": {"volume": -0.92, "a": -0.131, "b": -0.372, "c": -0.161}, "volume_above_measured_percent": -5.7, "vCPU_hours": 0.57, "longest_run": "Our DFT code, LDA single point with band energies (72 atoms, 12 k-points, bands at 28 k-points): 51 s on 16 vCPUs (AMD EPYC)"}], "GGAs": [{"method": "AM05", "program": "VASP 6.6.1", "values": {"volume": 16.17, "a": 7.66, "b": 14.823, "c": 10.257}, "minus_measured": {"volume": 0.05, "a": 0.052, "b": -0.007, "c": -0.03}, "volume_above_measured_percent": 0.3}, {"method": "BLYP", "program": "our DFT code", "values": {"volume": 17.44, "a": 7.826, "b": 15.352, "c": 10.452}, "minus_measured": {"volume": 1.32, "a": 0.218, "b": 0.522, "c": 0.165}, "volume_above_measured_percent": 8.2, "vCPU_hours": 0.53, "longest_run": "Our DFT code, BLYP single point with band energies (72 atoms, 12 k-points, bands at 28 k-points): 35 s on 16 vCPUs (AMD EPYC)"}, {"method": "PBE", "program": "VASP 6.6.1", "values": {"volume": 16.69, "a": 7.725, "b": 15.031, "c": 10.348}, "minus_measured": {"volume": 0.57, "a": 0.117, "b": 0.201, "c": 0.061}, "volume_above_measured_percent": 3.5}, {"method": "PBE", "program": "our DFT code", "values": {"volume": 16.71, "a": 7.73, "b": 15.036, "c": 10.349}, "minus_measured": {"volume": 0.59, "a": 0.122, "b": 0.206, "c": 0.062}, "volume_above_measured_percent": 3.6, "vCPU_hours": 0.48, "longest_run": "Our DFT code, PBE single point with band energies (72 atoms, 12 k-points, bands at 28 k-points): 31 s on 16 vCPUs (AMD EPYC)"}, {"method": "PBEsol", "program": "our DFT code", "values": {"volume": 15.86, "a": 7.597, "b": 14.698, "c": 10.225}, "minus_measured": {"volume": -0.26, "a": -0.011, "b": -0.132, "c": -0.062}, "volume_above_measured_percent": -1.6, "vCPU_hours": 0.93, "longest_run": "Our DFT code, PBEsol single point with band energies (72 atoms, 12 k-points, bands at 28 k-points): 1.8 min on 16 vCPUs (Intel Xeon)"}, {"method": "PBEsol", "program": "VASP 6.6.1", "values": {"volume": 15.87, "a": 7.602, "b": 14.7, "c": 10.224}, "minus_measured": {"volume": -0.25, "a": -0.006, "b": -0.13, "c": -0.063}, "volume_above_measured_percent": -1.6}, {"method": "revPBE", "program": "our DFT code", "values": {"volume": 17.32, "a": 7.839, "b": 15.253, "c": 10.428}, "minus_measured": {"volume": 1.2, "a": 0.231, "b": 0.423, "c": 0.141}, "volume_above_measured_percent": 7.4, "vCPU_hours": 0.55, "longest_run": "Our DFT code, revPBE single point with band energies (72 atoms, 12 k-points, bands at 28 k-points): 35 s on 16 vCPUs (AMD EPYC)"}, {"method": "RPBE", "program": "our DFT code", "values": {"volume": 17.52, "a": 7.869, "b": 15.326, "c": 10.458}, "minus_measured": {"volume": 1.4, "a": 0.261, "b": 0.496, "c": 0.171}, "volume_above_measured_percent": 8.7, "vCPU_hours": 0.53, "longest_run": "Our DFT code, RPBE single point with band energies (72 atoms, 12 k-points, bands at 28 k-points): 32 s on 16 vCPUs (AMD EPYC)"}], "GGAs with dispersion forces": [{"method": "BEEF-vdW", "program": "VASP 6.6.1", "values": {"volume": 16.91, "a": 7.736, "b": 15.119, "c": 10.41}, "minus_measured": {"volume": 0.79, "a": 0.128, "b": 0.289, "c": 0.123}, "volume_above_measured_percent": 4.9}, {"method": "optB86b-vdW", "program": "VASP 6.6.1", "values": {"volume": 15.98, "a": 7.578, "b": 14.747, "c": 10.295}, "minus_measured": {"volume": -0.14, "a": -0.03, "b": -0.083, "c": 0.008}, "volume_above_measured_percent": -0.9}, {"method": "optB88-vdW", "program": "VASP 6.6.1", "values": {"volume": 16.15, "a": 7.594, "b": 14.831, "c": 10.324}, "minus_measured": {"volume": 0.03, "a": -0.014, "b": 0.001, "c": 0.037}, "volume_above_measured_percent": 0.2}, {"method": "PBE+D3", "program": "our DFT code", "values": {"volume": 16.2, "a": 7.623, "b": 14.849, "c": 10.303}, "minus_measured": {"volume": 0.08, "a": 0.015, "b": 0.019, "c": 0.016}, "volume_above_measured_percent": 0.5, "vCPU_hours": 0.66, "longest_run": "Our DFT code, PBE+D3 single point (72 atoms, 12 k-points, spin-polarised): 40 s on 16 vCPUs (Intel Xeon)"}, {"method": "rev-vdW-DF2", "program": "VASP 6.6.1", "values": {"volume": 16.06, "a": 7.593, "b": 14.784, "c": 10.302}, "minus_measured": {"volume": -0.06, "a": -0.015, "b": -0.046, "c": 0.015}, "volume_above_measured_percent": -0.4}, {"method": "revPBE+D3", "program": "our DFT code", "values": {"volume": 16.36, "a": 7.636, "b": 14.91, "c": 10.347}, "minus_measured": {"volume": 0.24, "a": 0.028, "b": 0.08, "c": 0.06}, "volume_above_measured_percent": 1.5, "vCPU_hours": 0.68, "longest_run": "Our DFT code, revPBE+D3 single point with band energies (72 atoms, 12 k-points, bands at 28 k-points): 60 s on 16 vCPUs (Intel Xeon)"}, {"method": "rVV10", "program": "VASP 6.6.1", "values": {"volume": 16.39, "a": 7.624, "b": 14.932, "c": 10.364}, "minus_measured": {"volume": 0.27, "a": 0.016, "b": 0.102, "c": 0.077}, "volume_above_measured_percent": 1.7}, {"method": "vdW-DF-cx", "program": "VASP 6.6.1", "values": {"volume": 15.85, "a": 7.57, "b": 14.683, "c": 10.268}, "minus_measured": {"volume": -0.27, "a": -0.038, "b": -0.147, "c": -0.019}, "volume_above_measured_percent": -1.7}, {"method": "vdW-DF2", "program": "VASP 6.6.1", "values": {"volume": 17.28, "a": 7.752, "b": 15.283, "c": 10.502}, "minus_measured": {"volume": 1.16, "a": 0.144, "b": 0.453, "c": 0.215}, "volume_above_measured_percent": 7.2}, {"method": "vdW-DF3-opt2", "program": "VASP 6.6.1", "values": {"volume": 15.94, "a": 7.573, "b": 14.738, "c": 10.285}, "minus_measured": {"volume": -0.18, "a": -0.035, "b": -0.092, "c": -0.002}, "volume_above_measured_percent": -1.1}], "meta-GGAs": [{"method": "LAK", "program": "VASP 6.6.1", "values": {"volume": 16.59, "a": 7.664, "b": 15.021, "c": 10.375}, "minus_measured": {"volume": 0.47, "a": 0.056, "b": 0.191, "c": 0.088}, "volume_above_measured_percent": 2.9}, {"method": "MS2", "program": "VASP 6.6.1", "values": {"volume": 16.13, "a": 7.636, "b": 14.813, "c": 10.27}, "minus_measured": {"volume": 0.01, "a": 0.028, "b": -0.017, "c": -0.017}, "volume_above_measured_percent": 0.1}, {"method": "revTPSS", "program": "VASP 6.6.1", "values": {"volume": 16.26, "a": 7.679, "b": 14.805, "c": 10.299}, "minus_measured": {"volume": 0.14, "a": 0.071, "b": -0.025, "c": 0.012}, "volume_above_measured_percent": 0.9}, {"method": "r²SCAN", "program": "our DFT code", "values": {"volume": 16.21, "a": 7.634, "b": 14.835, "c": 10.304}, "minus_measured": {"volume": 0.09, "a": 0.026, "b": 0.005, "c": 0.017}, "volume_above_measured_percent": 0.5, "vCPU_hours": 0.69, "longest_run": "Our DFT code, r²SCAN single point with band energies (72 atoms, 12 k-points, bands at 28 k-points): 54 s on 16 vCPUs (AMD EPYC)"}, {"method": "r²SCAN", "program": "VASP 6.6.1", "values": {"volume": 16.21, "a": 7.632, "b": 14.839, "c": 10.306}, "minus_measured": {"volume": 0.09, "a": 0.024, "b": 0.009, "c": 0.019}, "volume_above_measured_percent": 0.6}, {"method": "r²SCAN", "program": "ABINIT 10.8.3", "values": {"volume": 16.41, "a": 7.661, "b": 14.905, "c": 10.347}, "minus_measured": {"volume": 0.29, "a": 0.053, "b": 0.075, "c": 0.06}, "volume_above_measured_percent": 1.8}, {"method": "r²SCAN+D3", "program": "our DFT code", "values": {"volume": 15.98, "a": 7.585, "b": 14.749, "c": 10.282}, "minus_measured": {"volume": -0.14, "a": -0.023, "b": -0.081, "c": -0.005}, "volume_above_measured_percent": -0.9, "vCPU_hours": 0.77, "longest_run": "Our DFT code, r²SCAN+D3 single point with band energies (72 atoms, 12 k-points, bands at 28 k-points): 66 s on 16 vCPUs (Intel Xeon)"}, {"method": "r²SCAN+D4", "program": "our DFT code", "values": {"volume": 16.04, "a": 7.6, "b": 14.773, "c": 10.286}, "minus_measured": {"volume": -0.08, "a": -0.008, "b": -0.057, "c": -0.001}, "volume_above_measured_percent": -0.5, "vCPU_hours": 0.7, "longest_run": "Our DFT code, r²SCAN+D4 single point (72 atoms, 36 k-points): 38 s on 16 vCPUs (Intel Xeon)"}, {"method": "r²SCAN+rVV10", "program": "our DFT code", "values": {"volume": 15.87, "a": 7.562, "b": 14.706, "c": 10.274}, "minus_measured": {"volume": -0.25, "a": -0.046, "b": -0.124, "c": -0.013}, "volume_above_measured_percent": -1.6, "vCPU_hours": 0.78, "longest_run": "Our DFT code, r²SCAN+rVV10 single point with band energies (72 atoms, 12 k-points, bands at 28 k-points): 74 s on 16 vCPUs (AMD EPYC)"}, {"method": "SCAN", "program": "VASP 6.6.1", "values": {"volume": 16.07, "a": 7.609, "b": 14.791, "c": 10.283}, "minus_measured": {"volume": -0.05, "a": 0.001, "b": -0.039, "c": -0.004}, "volume_above_measured_percent": -0.3}], "hybrid functionals": [{"method": "B3LYP", "program": "our DFT code", "values": {"volume": 16.95, "a": 7.749, "b": 15.182, "c": 10.374}, "minus_measured": {"volume": 0.83, "a": 0.141, "b": 0.352, "c": 0.087}, "volume_above_measured_percent": 5.1, "vCPU_hours": 1.8, "longest_run": "Our DFT code, B3LYP relaxation (72 atoms, 4 k-points, 6 steps): 92 s on 32 vCPUs (AMD EPYC)"}, {"method": "HSE06", "program": "our DFT code", "values": {"volume": 16.34, "a": 7.671, "b": 14.912, "c": 10.282}, "minus_measured": {"volume": 0.22, "a": 0.063, "b": 0.082, "c": -0.005}, "volume_above_measured_percent": 1.3, "vCPU_hours": 1.7, "longest_run": "Our DFT code, HSE06 relaxation (72 atoms, 4 k-points, 6 steps): 93 s on 32 vCPUs (AMD EPYC)"}, {"method": "HSE06", "program": "VASP 6.6.1", "values": {"volume": 16.32, "a": 7.675, "b": 14.907, "c": 10.274}, "minus_measured": {"volume": 0.2, "a": 0.067, "b": 0.077, "c": -0.013}, "volume_above_measured_percent": 1.3}, {"method": "HSE06+D3", "program": "our DFT code", "values": {"volume": 15.65, "a": 7.531, "b": 14.653, "c": 10.213}, "minus_measured": {"volume": -0.47, "a": -0.077, "b": -0.177, "c": -0.074}, "volume_above_measured_percent": -2.9, "vCPU_hours": 1.8, "longest_run": "Our DFT code, HSE06+D3 relaxation (72 atoms, 4 k-points, 5 steps): 94 s on 32 vCPUs (AMD EPYC)"}, {"method": "HSEsol", "program": "our DFT code", "values": {"volume": 15.75, "a": 7.577, "b": 14.675, "c": 10.197}, "minus_measured": {"volume": -0.37, "a": -0.031, "b": -0.155, "c": -0.09}, "volume_above_measured_percent": -2.3, "vCPU_hours": 10, "longest_run": "Our DFT code, HSEsol relaxation (72 atoms, 4 k-points, 9 steps): 16 min on 32 vCPUs (AMD EPYC)"}, {"method": "PBE0", "program": "our DFT code", "values": {"volume": 16.32, "a": 7.668, "b": 14.902, "c": 10.281}, "minus_measured": {"volume": 0.2, "a": 0.06, "b": 0.072, "c": -0.006}, "volume_above_measured_percent": 1.2, "vCPU_hours": 3.2, "longest_run": "Our DFT code, PBE0 relaxation (72 atoms, 4 k-points, 6 steps): 3.8 min on 32 vCPUs (AMD EPYC)"}, {"method": "r²SCAN0", "program": "our DFT code", "values": {"volume": 16.04, "a": 7.61, "b": 14.787, "c": 10.265}, "minus_measured": {"volume": -0.08, "a": 0.002, "b": -0.043, "c": -0.022}, "volume_above_measured_percent": -0.5, "vCPU_hours": 2.0, "longest_run": "Our DFT code, r²SCAN0 relaxation (72 atoms, 4 k-points, 5 steps): 1.7 min on 32 vCPUs (AMD EPYC)"}, {"method": "r²SCANh", "program": "our DFT code", "values": {"volume": 16.14, "a": 7.624, "b": 14.817, "c": 10.289}, "minus_measured": {"volume": 0.02, "a": 0.016, "b": -0.013, "c": 0.002}, "volume_above_measured_percent": 0.1, "vCPU_hours": 2.0, "longest_run": "Our DFT code, r²SCANh relaxation (72 atoms, 4 k-points, 5 steps): 2.1 min on 32 vCPUs (Intel Xeon)"}]}, "without_a_value": [{"methods": ["r²SCAN-L in VASP"], "why": "Our set-up doesn't run it."}, {"methods": ["OFR2 in VASP"], "why": "Our set-up doesn't run it."}]}